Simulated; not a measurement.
{"formula": "Co2TiSi", "space_group": "Fm-3m", "property": "formation and cohesive energy", "units": {"formation energy": "eV per atom", "cohesive energy": "eV per atom"}, "notes": ["A measured enthalpy of formation is usually for about 298 K, and from the elements in their standard states. It includes zero-point motion and the heat that the compound and its elements take up from 0 K, which a calculated formation energy leaves out.", "The starting structure is a calculated one from the Materials Project, with 4 atoms in the primitive cell.", "Each ground state has the lowest of a few collinear magnetic orders, which needn't be the real crystal's.", "A method without structure_from relaxed the crystal itself. Its time sums all of its runs on this crystal, with any search of magnetic orders. A method with structure_from starts from that ground state, whose runs its time leaves out, and so does one with relaxed_again_from, which then relaxes the crystal by its own method. Runs on elements and free atoms, which many crystals share, are mostly left out too. Machines differ, so like runs' times can differ severalfold. K-points are counted before symmetry."], "measured": [{"quantity": "enthalpy of formation", "value": -0.636, "conditions": "give or take 0.018, at 298 K, by direct synthesis calorimetry, taken here to be of the form with space group Fm-3m", "source": "Yin et al., 2013"}, {"quantity": "cohesive energy", "value": 5.25, "conditions": "as an enthalpy, which we made from the first enthalpy of formation above and the elements' measured enthalpies of atomisation at 298 K", "source": "for the elements, McBride et al., NASA Glenn Coefficients for Calculating Thermodynamic Properties of Individual Species, 2002; Cox et al., CODATA Key Values for Thermodynamics, 1989", "remark": "Vibrations, and the free atoms' spin–orbit coupling, usually put such a value below the cohesive energy that is calculated without them, most of all with light or with heavy elements."}], "calculated": {"learned potentials": [{"method": "MACE-MPA-0 (a learned potential that was trained on PBE), at its own relaxed structure and not DFT's", "program": "UPET 0.3.1; MACE 0.3.16; ASE 3.30", "values": {"formation energy": -0.659}, "minus_measured": {"formation energy": -0.023}, "vCPU_hours": 0.26, "longest_run": "The learned potentials MACE-MPA-0, PET-MAD, PET-OMat and PET-OMATPES, relaxation in each (2 atoms): 41 s on 4 vCPUs (AMD EPYC)", "time_is_shared_with": ["PET-OMATPES", "PET-OMat"]}, {"method": "PET-OMat (a learned potential that was trained on PBE), at its own relaxed structure and not DFT's", "program": "UPET 0.3.1; MACE 0.3.16; ASE 3.30", "values": {"formation energy": -0.678}, "minus_measured": {"formation energy": -0.042}, "vCPU_hours": 0.26, "longest_run": "The learned potentials MACE-MPA-0, PET-MAD, PET-OMat and PET-OMATPES, relaxation in each (2 atoms): 41 s on 4 vCPUs (AMD EPYC)", "time_is_shared_with": ["PET-OMATPES", "MACE-MPA-0"]}, {"method": "PET-OMATPES (a learned potential that was trained on r²SCAN), at its own relaxed structure and not DFT's", "program": "UPET 0.3.1; MACE 0.3.16; ASE 3.30", "notes": ["In our tests against r²SCAN, PET-OMATPES's formation energies were typically 0.1 eV too low for each Co (with a scatter of 0.1)."], "values": {"formation energy": -0.703}, "minus_measured": {"formation energy": -0.067}, "vCPU_hours": 0.26, "longest_run": "The learned potentials MACE-MPA-0, PET-MAD, PET-OMat and PET-OMATPES, relaxation in each (2 atoms): 41 s on 4 vCPUs (AMD EPYC)", "time_is_shared_with": ["PET-OMat", "MACE-MPA-0"]}], "the local density approximation": [{"method": "LDA", "program": "our DFT code", "notes": ["Its PAW files were made for PBE, and in tests two programs' LDA formation energies typically differed by 0.01 eV per atom, and by 0.02 in oxides."], "values": {"formation energy": -0.749}, "minus_measured": {"formation energy": -0.113}, "magnetic_order": "ferromagnetic", "vCPU_hours": 0.78, "longest_run": "Our DFT code, LDA single point (8 atoms, 512 k-points, spin-polarised, light settings): 45 s on 16 vCPUs (AMD EPYC)"}], "GGAs": [{"method": "AM05", "program": "VASP 6.6.1", "values": {"formation energy": -0.742}, "minus_measured": {"formation energy": -0.106}, "magnetic_order": "ferromagnetic"}, {"method": "BLYP", "program": "our DFT code", "values": {"formation energy": -0.516}, "minus_measured": {"formation energy": 0.12}, "magnetic_order": "ferromagnetic", "vCPU_hours": 0.21, "longest_run": "Our DFT code, BLYP relaxation (8 atoms, 392 k-points, spin-polarised, 8 steps): 30 s on 4 vCPUs (Intel Xeon)"}, {"method": "PBE", "program": "VASP 6.6.1", "values": {"formation energy": -0.67}, "minus_measured": {"formation energy": -0.034}, "magnetic_order": "ferromagnetic"}, {"method": "PBE", "program": "our DFT code", "values": {"formation energy": -0.668}, "minus_measured": {"formation energy": -0.032}, "magnetic_order": "ferromagnetic", "vCPU_hours": 0.28, "longest_run": "Our DFT code, PBE single point (16 atoms, 432 k-points, spin-polarised): 34 s on 4 vCPUs (Intel Xeon)"}, {"method": "PBEsol", "program": "our DFT code", "values": {"formation energy": -0.727}, "minus_measured": {"formation energy": -0.091}, "magnetic_order": "ferromagnetic", "vCPU_hours": 0.35, "longest_run": "Our DFT code, PBEsol relaxation (8 atoms, 392 k-points, spin-polarised, 13 steps): 48 s on 4 vCPUs (Intel Xeon)"}, {"method": "PBEsol", "program": "VASP 6.6.1", "values": {"formation energy": -0.73}, "minus_measured": {"formation energy": -0.094}, "magnetic_order": "ferromagnetic"}, {"method": "revPBE", "program": "our DFT code", "values": {"formation energy": -0.644}, "minus_measured": {"formation energy": -0.008}, "magnetic_order": "ferromagnetic", "vCPU_hours": 0.18, "longest_run": "Our DFT code, revPBE relaxation (8 atoms, 392 k-points, spin-polarised, 7 steps): 27 s on 4 vCPUs (Intel Xeon)"}, {"method": "RPBE", "program": "our DFT code", "values": {"formation energy": -0.634}, "minus_measured": {"formation energy": 0.002}, "magnetic_order": "ferromagnetic", "vCPU_hours": 0.18, "longest_run": "Our DFT code, RPBE relaxation (8 atoms, 392 k-points, spin-polarised, 7 steps): 24 s on 4 vCPUs (Intel Xeon)"}], "GGAs with dispersion forces": [{"method": "BEEF-vdW", "program": "VASP 6.6.1", "values": {"formation energy": -0.648}, "minus_measured": {"formation energy": -0.012}, "magnetic_order": "ferromagnetic"}, {"method": "optB86b-vdW", "program": "VASP 6.6.1", "values": {"formation energy": -0.673}, "minus_measured": {"formation energy": -0.037}, "magnetic_order": "ferromagnetic"}, {"method": "optB88-vdW", "program": "VASP 6.6.1", "values": {"formation energy": -0.627}, "minus_measured": {"formation energy": 0.009}, "magnetic_order": "ferromagnetic"}, {"method": "PBE+D3", "program": "our DFT code", "values": {"formation energy": -0.754}, "minus_measured": {"formation energy": -0.118}, "magnetic_order": "ferromagnetic", "vCPU_hours": 0.32, "longest_run": "Our DFT code, PBE+D3 single point (16 atoms, 486 k-points, spin-polarised): 33 s on 4 vCPUs (Intel Xeon)"}, {"method": "rev-vdW-DF2", "program": "VASP 6.6.1", "values": {"formation energy": -0.671}, "minus_measured": {"formation energy": -0.035}, "magnetic_order": "ferromagnetic"}, {"method": "revPBE+D3", "program": "our DFT code", "values": {"formation energy": -0.813}, "minus_measured": {"formation energy": -0.177}, "magnetic_order": "ferromagnetic", "vCPU_hours": 0.33, "longest_run": "Our DFT code, revPBE+D3 single point (16 atoms, 486 k-points, spin-polarised): 42 s on 4 vCPUs (Intel Xeon)"}, {"method": "rVV10", "program": "VASP 6.6.1", "values": {"formation energy": -0.621}, "minus_measured": {"formation energy": 0.015}, "magnetic_order": "ferromagnetic"}, {"method": "vdW-DF-cx", "program": "VASP 6.6.1", "values": {"formation energy": -0.703}, "minus_measured": {"formation energy": -0.067}, "magnetic_order": "ferromagnetic"}, {"method": "vdW-DF2", "program": "VASP 6.6.1", "values": {"formation energy": -0.484}, "minus_measured": {"formation energy": 0.152}, "magnetic_order": "ferromagnetic"}, {"method": "vdW-DF3-opt2", "program": "VASP 6.6.1", "values": {"formation energy": -0.677}, "minus_measured": {"formation energy": -0.041}, "magnetic_order": "ferromagnetic"}, {"method": "BEEF-vdW, with its ensemble's spread", "program": "VASP 6.6.1", "relaxed_again_from": "r²SCAN", "magnetic_order_of_its_ground_state": "ferromagnetic", "uncertainty_of_the_calculation": {"formation energy": 0.1}, "values": {"formation energy": -0.648}, "minus_measured": {"formation energy": -0.012}}], "meta-GGAs": [{"method": "LAK", "program": "VASP 6.6.1", "values": {"formation energy": -0.537}, "minus_measured": {"formation energy": 0.099}, "magnetic_order": "ferromagnetic", "notes_on_the_results": {"notes": ["Its formation energy is from ferromagnetic fcc Co (space group Fm-3m; LAK puts this form 66 meV per atom lower than hcp Co), ω-Ti (space group P6/mmm, ferrimagnetic in LAK, unlike the real metal; LAK puts this form 16 meV per atom lower than hcp Ti) and Si (space group Fd-3m)."]}}, {"method": "MS2", "program": "VASP 6.6.1", "notes": ["In our tests on magnetic metals, MS2's runs in VASP on one structure settled in states up to 0.17 eV per atom apart."], "values": {"formation energy": -0.682}, "minus_measured": {"formation energy": -0.046}, "magnetic_order": "ferromagnetic", "notes_on_the_results": {"notes": ["Its formation energy is from ferromagnetic fcc Co (space group Fm-3m, not its usual form), hcp Ti (space group P6_3/mmc) and Si (space group Fd-3m)."]}}, {"method": "OFR2", "program": "VASP 6.6.1", "notes": ["In our tests this functional took one or more elements, which it isn't run on, to energies that seem too low by over 0.1 eV per atom. A compound could do the same."], "values": {"formation energy": -0.706}, "minus_measured": {"formation energy": -0.07}, "magnetic_order": "ferromagnetic"}, {"method": "revTPSS", "program": "VASP 6.6.1", "notes": ["In our tests this functional took one or more elements, which it isn't run on, to energies that seem too low by over 0.1 eV per atom. A compound could do the same."], "values": {"formation energy": -0.767}, "minus_measured": {"formation energy": -0.131}, "magnetic_order": "ferromagnetic"}, {"method": "r²SCAN", "program": "our DFT code", "values": {"formation energy": -0.685, "cohesive energy": 5.39}, "minus_measured": {"formation energy": -0.049, "cohesive energy": 0.14}, "magnetic_order": "ferromagnetic", "vCPU_hours": 0.31, "longest_run": "Our DFT code, r²SCAN single point (8 atoms, 864 k-points, spin-polarised): 26 s on 4 vCPUs (Intel Xeon)", "notes_on_the_results": {"notes": ["Its formation energy is from ferromagnetic fcc Co (space group Fm-3m, lower in r²SCAN than its usual form), ω-Ti (space group P6/mmm, lower in r²SCAN than its usual form) and Si (space group Fd-3m)."]}}, {"method": "r²SCAN", "program": "VASP 6.6.1", "values": {"formation energy": -0.687, "cohesive energy": 5.37}, "minus_measured": {"formation energy": -0.051, "cohesive energy": 0.12}, "magnetic_order": "ferromagnetic", "notes_on_the_results": {"notes": ["Its formation energy is from ferromagnetic fcc Co (space group Fm-3m, lower in r²SCAN than its usual form), ω-Ti (space group P6/mmm, lower in r²SCAN than its usual form) and Si (space group Fd-3m)."]}}, {"method": "r²SCAN", "program": "ABINIT 10.8.3", "values": {"formation energy": -0.681}, "minus_measured": {"formation energy": -0.045}, "magnetic_order": "ferromagnetic", "notes_on_the_results": {"notes": ["Its formation energy is from ferromagnetic fcc Co (space group Fm-3m, lower in r²SCAN than its usual form), ω-Ti (space group P6/mmm, lower in r²SCAN than its usual form) and Si (space group Fd-3m)."]}}, {"method": "r²SCAN+D3", "program": "our DFT code", "values": {"formation energy": -0.73}, "minus_measured": {"formation energy": -0.094}, "magnetic_order": "ferromagnetic", "vCPU_hours": 0.37, "longest_run": "Our DFT code, r²SCAN+D3 single point (8 atoms, 864 k-points, spin-polarised): 27 s on 4 vCPUs (Intel Xeon)"}, {"method": "r²SCAN+D4", "program": "our DFT code", "values": {"formation energy": -0.708}, "minus_measured": {"formation energy": -0.072}, "magnetic_order": "ferromagnetic", "vCPU_hours": 0.32, "longest_run": "Our DFT code, r²SCAN+D4 single point (16 atoms, 216 k-points, spin-polarised, light settings): 24 s on 4 vCPUs (Intel Xeon)"}, {"method": "r²SCAN+rVV10", "program": "our DFT code", "values": {"formation energy": -0.701, "cohesive energy": 5.63}, "minus_measured": {"formation energy": -0.065, "cohesive energy": 0.38}, "magnetic_order": "ferromagnetic", "vCPU_hours": 0.38, "longest_run": "Our DFT code, r²SCAN+rVV10 relaxation (8 atoms, 500 k-points, spin-polarised, 7 steps): 14 s on 16 vCPUs (Intel Xeon)", "notes_on_the_results": {"notes": ["Its formation energy is from ferromagnetic fcc Co (space group Fm-3m, lower in r²SCAN+rVV10 than its usual form), ω-Ti (space group P6/mmm, lower in r²SCAN+rVV10 than its usual form) and Si (space group Fd-3m)."]}}], "hybrid functionals": [{"method": "B3LYP", "program": "our DFT code", "values": {}, "minus_measured": {}, "magnetic_order": "ferromagnetic", "vCPU_hours": 7.4, "longest_run": "Our DFT code, B3LYP relaxation (8 atoms, 256 k-points, spin-polarised, 5 steps): 13 min on 16 vCPUs (Intel Xeon)"}, {"method": "HSE06", "program": "our DFT code", "values": {"formation energy": -0.695}, "minus_measured": {"formation energy": -0.059}, "magnetic_order": "ferromagnetic", "vCPU_hours": 4.9, "longest_run": "Our DFT code, HSE06 relaxation (8 atoms, 256 k-points, spin-polarised, 6 steps): 6.0 min on 16 vCPUs (AMD EPYC)", "notes_on_the_results": {"notes": ["Its formation energy is from ferromagnetic fcc Co (space group Fm-3m; HSE06 puts this form 146 meV per atom lower than hcp Co), ω-Ti (space group P6/mmm, ferrimagnetic in the lowest state that our search found in HSE06, unlike the real metal; HSE06 puts this form 38 meV per atom lower than hcp Ti) and Si (space group Fd-3m)."]}}, {"method": "HSE06+D3", "program": "our DFT code", "values": {"formation energy": -0.818}, "minus_measured": {"formation energy": -0.182}, "magnetic_order": "ferromagnetic", "vCPU_hours": 5.8, "longest_run": "Our DFT code, HSE06+D3 relaxation (8 atoms, 256 k-points, spin-polarised, 5 steps): 8.8 min on 16 vCPUs (Intel Xeon)", "notes_on_the_results": {"notes": ["Its formation energy is from ferromagnetic fcc Co (space group Fm-3m; HSE06+D3 puts this form 180 meV per atom lower than hcp Co), ω-Ti (space group P6/mmm, ferrimagnetic in the lowest state that our search found in HSE06+D3, unlike the real metal; HSE06+D3 puts this form 37 meV per atom lower than hcp Ti) and Si (space group Fd-3m)."]}}, {"method": "HSEsol", "program": "our DFT code", "values": {"formation energy": -0.76}, "minus_measured": {"formation energy": -0.124}, "magnetic_order": "ferromagnetic", "vCPU_hours": 4.6, "longest_run": "Our DFT code, HSEsol relaxation (8 atoms, 256 k-points, spin-polarised, 5 steps): 7.7 min on 16 vCPUs (Intel Xeon)", "notes_on_the_results": {"notes": ["Its formation energy is from ferromagnetic fcc Co (space group Fm-3m; HSEsol puts this form 172 meV per atom lower than hcp Co), ω-Ti (space group P6/mmm, ferrimagnetic in the lowest state that our search found in HSEsol, unlike the real metal; HSEsol puts this form 27 meV per atom lower than hcp Ti) and Si (space group Fd-3m)."]}}, {"method": "PBE0", "program": "our DFT code", "values": {}, "minus_measured": {}, "magnetic_order": "ferromagnetic", "vCPU_hours": 6.6, "longest_run": "Our DFT code, PBE0 relaxation (8 atoms, 256 k-points, spin-polarised, 6 steps): 7.8 min on 16 vCPUs (AMD EPYC)"}, {"method": "r²SCAN0", "program": "our DFT code", "values": {}, "minus_measured": {}, "magnetic_order": "ferrimagnetic", "vCPU_hours": 7.0, "longest_run": "Our DFT code, r²SCAN0 relaxation (8 atoms, 256 k-points, spin-polarised, 6 steps): 9.4 min on 16 vCPUs (AMD EPYC)", "notes_on_the_results": {"notes": ["Its formation energy is from hcp Co (space group P6_3/mmc, antiferromagnetic in the lowest state that our search found in r²SCAN0, unlike the real metal), ω-Ti (space group P6/mmm; r²SCAN0 puts this form 25 meV per atom lower than hcp Ti) and Si (space group Fd-3m)."]}}, {"method": "r²SCANh", "program": "our DFT code", "values": {}, "minus_measured": {}, "magnetic_order": "ferromagnetic", "vCPU_hours": 6.1, "longest_run": "Our DFT code, r²SCANh relaxation (8 atoms, 256 k-points, spin-polarised, 5 steps): 11 min on 16 vCPUs (Intel Xeon)"}], "the RPA": [{"method": "RPA", "program": "VASP 6.6.1", "structure_from": "r²SCAN", "magnetic_order_of_its_ground_state": "ferromagnetic", "qualified_as": {"formation energy": "from ferromagnetic hcp Co and hcp Ti"}, "uncertainty_of_the_calculation": {"formation energy": 0.05, "cohesive energy": 0.34}, "notes": ["In our two tests on magnetic alloys the RPA was no surer than r²SCAN: both came within 0.02 eV per atom of CoPt's measured formation enthalpy, and bound FePt about 0.1 too strongly.", "The RPA's orbitals, r²SCAN's and not PBEsol's, were chosen here partly because they matched measured energies and volumes slightly better, in tests that may have included this crystal."], "values": {"formation energy": -0.54, "cohesive energy": 4.92}, "minus_measured": {"formation energy": 0.1, "cohesive energy": -0.33}}]}, "without_a_value": [{"methods": ["SCAN in VASP"], "why": "Our set-up doesn't run it."}, {"methods": ["PBE+U in our DFT code"], "why": "Our set-up doesn't run it: PBE+U's Hubbard U and elements' energies were fitted to oxides, and don't hold in an alloy."}, {"methods": ["r²SCAN-L in VASP"], "why": "It gave no result. The electrons settled in another state when the bands were calculated."}, {"methods": ["AFQMC on cohesion, on r²SCAN in our DFT code"], "why": "Our set-up doesn't run it: As it's set up here, AFQMC walks closed shells at one k-point, so it takes only an insulator without moments, and this crystal isn't one."}, {"methods": ["diffusion Monte Carlo on cohesion, on r²SCAN in our DFT code"], "why": "Our set-up doesn't run it: As it's set up here, diffusion Monte Carlo takes only an insulator without moments, and this crystal isn't one."}]}